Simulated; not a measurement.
{"formula": "HoB2", "space_group": "P6/mmm", "property": "cell", "units": {"volume": "Å³ per atom", "a": "Å", "c": "Å"}, "notes": ["The measured volume is a single paper's, mostly at room temperature, and other papers' can differ from it by 1 or 2%.", "A calculated cell leaves out zero-point and thermal expansion, unless its method names them.", "The starting structure is a measured one from the Crystallography Open Database, with 3 atoms in the primitive cell.", "Our PAW files hold the 4f electrons of Ho in the core, as those of a trivalent ion, so its 4f moments and levels are left out unless a method treats that shell by name.", "A method without structure_from relaxed the crystal itself. Its time sums all of its runs on this crystal, with any search of magnetic orders. A method with structure_from starts from that ground state, whose runs its time leaves out, and so does one with relaxed_again_from, which then relaxes the crystal by its own method. Runs on elements and free atoms, which many crystals share, are mostly left out too. Machines differ, so like runs' times can differ severalfold. K-points are counted before symmetry."], "measured": [{"quantity": "volume", "value": 11.85, "conditions": "at an unlisted temperature", "source": "Institute of Physics, Conference Series 37, 255, 1978; COD 1510717"}, {"quantity": "a", "value": 3.281, "conditions": "at an unlisted temperature", "source": "Institute of Physics, Conference Series 37, 255, 1978; COD 1510717"}, {"quantity": "c", "value": 3.813, "conditions": "at an unlisted temperature", "source": "Institute of Physics, Conference Series 37, 255, 1978; COD 1510717"}], "calculated": {"learned potentials": [{"method": "MACE-MPA-0 (a learned potential that was trained on PBE), at its own relaxed structure and not DFT's", "program": "UPET 0.3.1; MACE 0.3.16; ASE 3.30", "calculation": "a look by learned potentials", "values": {"volume": 11.69}, "minus_measured": {"volume": -0.16}, "vCPU_hours": 0.14, "longest_run": "The learned potentials MACE-MPA-0, PET-MAD, PET-OMat and PET-OMATPES, relaxation in each (12 atoms): 28 s on 4 vCPUs (AMD EPYC)", "time_is_shared_with": ["PET-OMat"]}, {"method": "PET-OMat (a learned potential that was trained on PBE), at its own relaxed structure and not DFT's", "program": "UPET 0.3.1; MACE 0.3.16; ASE 3.30", "calculation": "a look by learned potentials", "values": {"volume": 11.92}, "minus_measured": {"volume": 0.07}, "vCPU_hours": 0.14, "longest_run": "The learned potentials MACE-MPA-0, PET-MAD, PET-OMat and PET-OMATPES, relaxation in each (12 atoms): 28 s on 4 vCPUs (AMD EPYC)", "time_is_shared_with": ["MACE-MPA-0"]}], "the local density approximation": [{"method": "LDA", "program": "our DFT code", "values": {"volume": 11.33, "a": 3.227, "c": 3.768}, "minus_measured": {"volume": -0.52, "a": -0.054, "c": -0.045}, "volume_above_measured_percent": -4.4, "vCPU_hours": 0.019, "longest_run": "Our DFT code, LDA relaxation (3 atoms, 7,938 k-points, 5 steps): 8 s on 4 vCPUs (AMD EPYC)"}], "GGAs": [{"method": "AM05", "program": "VASP 6.6.1", "values": {"volume": 11.59, "a": 3.255, "c": 3.79}, "minus_measured": {"volume": -0.26, "a": -0.026, "c": -0.023}, "volume_above_measured_percent": -2.2}, {"method": "BLYP", "program": "our DFT code", "values": {"volume": 12.26, "a": 3.304, "c": 3.891}, "minus_measured": {"volume": 0.41, "a": 0.023, "c": 0.078}, "volume_above_measured_percent": 3.5, "vCPU_hours": 0.02, "longest_run": "Our DFT code, BLYP relaxation (3 atoms, 6,800 k-points, 5 steps): 8 s on 4 vCPUs (AMD EPYC)"}, {"method": "PBE", "program": "VASP 6.6.1", "values": {"volume": 11.92, "a": 3.281, "c": 3.835}, "minus_measured": {"volume": 0.07, "a": 0.0, "c": 0.022}, "volume_above_measured_percent": 0.6}, {"method": "PBE", "program": "our DFT code", "values": {"volume": 11.91, "a": 3.281, "c": 3.833}, "minus_measured": {"volume": 0.06, "a": 0.0, "c": 0.02}, "volume_above_measured_percent": 0.5, "vCPU_hours": 0.019, "longest_run": "Our DFT code, PBE relaxation (3 atoms, 6,800 k-points, 5 steps): 8 s on 4 vCPUs (AMD EPYC)"}, {"method": "PBEsol", "program": "our DFT code", "values": {"volume": 11.61, "a": 3.256, "c": 3.793}, "minus_measured": {"volume": -0.24, "a": -0.025, "c": -0.02}, "volume_above_measured_percent": -2.0, "vCPU_hours": 0.02, "longest_run": "Our DFT code, PBEsol relaxation (3 atoms, 7,200 k-points, 5 steps): 9 s on 4 vCPUs (AMD EPYC)"}, {"method": "PBEsol", "program": "VASP 6.6.1", "values": {"volume": 11.62, "a": 3.257, "c": 3.796}, "minus_measured": {"volume": -0.23, "a": -0.024, "c": -0.017}, "volume_above_measured_percent": -1.9}, {"method": "revPBE", "program": "our DFT code", "values": {"volume": 12.09, "a": 3.298, "c": 3.851}, "minus_measured": {"volume": 0.24, "a": 0.017, "c": 0.038}, "volume_above_measured_percent": 2.1, "vCPU_hours": 0.019, "longest_run": "Our DFT code, revPBE relaxation (3 atoms, 6,800 k-points, 5 steps): 8 s on 4 vCPUs (AMD EPYC)"}, {"method": "RPBE", "program": "our DFT code", "values": {"volume": 12.15, "a": 3.304, "c": 3.857}, "minus_measured": {"volume": 0.3, "a": 0.023, "c": 0.044}, "volume_above_measured_percent": 2.6, "vCPU_hours": 0.019, "longest_run": "Our DFT code, RPBE relaxation (3 atoms, 6,800 k-points, 5 steps): 8 s on 4 vCPUs (AMD EPYC)"}], "GGAs with dispersion forces": [{"method": "BEEF-vdW", "program": "VASP 6.6.1", "values": {"volume": 11.91, "a": 3.28, "c": 3.834}, "minus_measured": {"volume": 0.06, "a": -0.001, "c": 0.021}, "volume_above_measured_percent": 0.5}, {"method": "optB86b-vdW", "program": "VASP 6.6.1", "values": {"volume": 11.82, "a": 3.274, "c": 3.821}, "minus_measured": {"volume": -0.03, "a": -0.007, "c": 0.008}, "volume_above_measured_percent": -0.3}, {"method": "optB88-vdW", "program": "VASP 6.6.1", "values": {"volume": 11.92, "a": 3.279, "c": 3.841}, "minus_measured": {"volume": 0.07, "a": -0.002, "c": 0.028}, "volume_above_measured_percent": 0.6}, {"method": "PBE+D3", "program": "our DFT code", "values": {"volume": 11.61, "a": 3.252, "c": 3.804}, "minus_measured": {"volume": -0.24, "a": -0.029, "c": -0.009}, "volume_above_measured_percent": -2.0, "vCPU_hours": 0.02, "longest_run": "Our DFT code, PBE+D3 relaxation (3 atoms, 7,200 k-points, 5 steps): 8 s on 4 vCPUs (AMD EPYC)"}, {"method": "rev-vdW-DF2", "program": "VASP 6.6.1", "values": {"volume": 11.79, "a": 3.27, "c": 3.82}, "minus_measured": {"volume": -0.06, "a": -0.011, "c": 0.007}, "volume_above_measured_percent": -0.5}, {"method": "revPBE+D3", "program": "our DFT code", "values": {"volume": 11.53, "a": 3.243, "c": 3.799}, "minus_measured": {"volume": -0.32, "a": -0.038, "c": -0.014}, "volume_above_measured_percent": -2.7, "vCPU_hours": 0.021, "longest_run": "Our DFT code, revPBE+D3 relaxation (3 atoms, 7,200 k-points, 5 steps): 8 s on 4 vCPUs (AMD EPYC)"}, {"method": "rVV10", "program": "VASP 6.6.1", "values": {"volume": 12.05, "a": 3.287, "c": 3.863}, "minus_measured": {"volume": 0.2, "a": 0.006, "c": 0.05}, "volume_above_measured_percent": 1.7}, {"method": "vdW-DF-cx", "program": "VASP 6.6.1", "values": {"volume": 11.76, "a": 3.271, "c": 3.809}, "minus_measured": {"volume": -0.09, "a": -0.01, "c": -0.004}, "volume_above_measured_percent": -0.7}, {"method": "vdW-DF2", "program": "VASP 6.6.1", "values": {"volume": 12.4, "a": 3.312, "c": 3.917}, "minus_measured": {"volume": 0.55, "a": 0.031, "c": 0.104}, "volume_above_measured_percent": 4.6}, {"method": "vdW-DF3-opt2", "program": "VASP 6.6.1", "values": {"volume": 11.75, "a": 3.266, "c": 3.815}, "minus_measured": {"volume": -0.1, "a": -0.015, "c": 0.002}, "volume_above_measured_percent": -0.9}], "meta-GGAs": [{"method": "LAK", "program": "VASP 6.6.1", "values": {"volume": 12.07, "a": 3.297, "c": 3.849}, "minus_measured": {"volume": 0.22, "a": 0.016, "c": 0.036}, "volume_above_measured_percent": 1.9}, {"method": "MS2", "program": "VASP 6.6.1", "values": {"volume": 11.62, "a": 3.245, "c": 3.823}, "minus_measured": {"volume": -0.23, "a": -0.036, "c": 0.01}, "volume_above_measured_percent": -1.9}, {"method": "revTPSS", "program": "VASP 6.6.1", "values": {"volume": 11.68, "a": 3.262, "c": 3.802}, "minus_measured": {"volume": -0.17, "a": -0.019, "c": -0.011}, "volume_above_measured_percent": -1.4}, {"method": "r²SCAN", "program": "our DFT code", "values": {"volume": 11.88, "a": 3.278, "c": 3.828}, "minus_measured": {"volume": 0.03, "a": -0.003, "c": 0.015}, "volume_above_measured_percent": 0.2, "vCPU_hours": 0.031, "longest_run": "Our DFT code, r²SCAN relaxation (3 atoms, 6,800 k-points, 7 steps): 9 s on 4 vCPUs (AMD EPYC)"}, {"method": "r²SCAN", "program": "VASP 6.6.1", "values": {"volume": 11.9, "a": 3.281, "c": 3.828}, "minus_measured": {"volume": 0.05, "a": 0.0, "c": 0.015}, "volume_above_measured_percent": 0.4}, {"method": "r²SCAN+D3", "program": "our DFT code", "values": {"volume": 11.74, "a": 3.266, "c": 3.813}, "minus_measured": {"volume": -0.11, "a": -0.015, "c": 0.0}, "volume_above_measured_percent": -0.9, "vCPU_hours": 0.031, "longest_run": "Our DFT code, r²SCAN+D3 relaxation (3 atoms, 7,200 k-points, 7 steps): 8 s on 4 vCPUs (AMD EPYC)"}, {"method": "r²SCAN+D4", "program": "our DFT code", "values": {"volume": 11.77, "a": 3.27, "c": 3.812}, "minus_measured": {"volume": -0.08, "a": -0.011, "c": -0.001}, "volume_above_measured_percent": -0.7, "vCPU_hours": 0.031, "longest_run": "Our DFT code, r²SCAN+D4 relaxation (3 atoms, 7,200 k-points, 7 steps): 9 s on 4 vCPUs (AMD EPYC)"}, {"method": "r²SCAN+rVV10", "program": "our DFT code", "values": {"volume": 11.81, "a": 3.272, "c": 3.819}, "minus_measured": {"volume": -0.04, "a": -0.009, "c": 0.006}, "volume_above_measured_percent": -0.4, "vCPU_hours": 0.052, "longest_run": "Our DFT code, r²SCAN+rVV10 relaxation (3 atoms, 6,800 k-points, 6 steps): 7 s on 16 vCPUs (Intel Xeon)"}, {"method": "SCAN", "program": "VASP 6.6.1", "values": {"volume": 11.73, "a": 3.263, "c": 3.818}, "minus_measured": {"volume": -0.12, "a": -0.018, "c": 0.005}, "volume_above_measured_percent": -1.0}], "hybrid functionals": [{"method": "B3LYP", "program": "our DFT code", "values": {"volume": 12.06, "a": 3.29, "c": 3.861}, "minus_measured": {"volume": 0.21, "a": 0.009, "c": 0.048}, "volume_above_measured_percent": 1.8, "vCPU_hours": 0.42, "longest_run": "Our DFT code, B3LYP relaxation (3 atoms, 800 k-points, 6 steps): 86 s on 16 vCPUs (AMD EPYC)"}, {"method": "HSE06", "program": "our DFT code", "values": {"volume": 11.8, "a": 3.274, "c": 3.815}, "minus_measured": {"volume": -0.05, "a": -0.007, "c": 0.002}, "volume_above_measured_percent": -0.4, "vCPU_hours": 0.5, "longest_run": "Our DFT code, HSE06 relaxation (3 atoms, 800 k-points, 6 steps): 1.8 min on 16 vCPUs (Intel Xeon)"}, {"method": "HSE06+D3", "program": "our DFT code", "values": {"volume": 11.42, "a": 3.237, "c": 3.776}, "minus_measured": {"volume": -0.43, "a": -0.044, "c": -0.037}, "volume_above_measured_percent": -3.6, "vCPU_hours": 0.38, "longest_run": "Our DFT code, HSE06+D3 relaxation (3 atoms, 800 k-points, 6 steps): 71 s on 16 vCPUs (AMD EPYC)"}, {"method": "HSEsol", "program": "our DFT code", "values": {"volume": 11.6, "a": 3.257, "c": 3.789}, "minus_measured": {"volume": -0.25, "a": -0.024, "c": -0.024}, "volume_above_measured_percent": -2.1, "vCPU_hours": 0.72, "longest_run": "Our DFT code, HSEsol relaxation (3 atoms, 800 k-points, 6 steps): 2.6 min on 16 vCPUs (AMD EPYC)"}, {"method": "PBE0", "program": "our DFT code", "values": {"volume": 11.8, "a": 3.274, "c": 3.814}, "minus_measured": {"volume": -0.05, "a": -0.007, "c": 0.001}, "volume_above_measured_percent": -0.4, "vCPU_hours": 0.35, "longest_run": "Our DFT code, PBE0 relaxation (3 atoms, 800 k-points, 6 steps): 72 s on 16 vCPUs (AMD EPYC)"}, {"method": "r²SCAN0", "program": "our DFT code", "values": {"volume": 11.79, "a": 3.273, "c": 3.814}, "minus_measured": {"volume": -0.06, "a": -0.008, "c": 0.001}, "volume_above_measured_percent": -0.5, "vCPU_hours": 0.99, "longest_run": "Our DFT code, r²SCAN0 relaxation (3 atoms, 800 k-points, 5 steps): 3.6 min on 16 vCPUs (Intel Xeon)"}, {"method": "r²SCANh", "program": "our DFT code", "values": {"volume": 11.84, "a": 3.276, "c": 3.82}, "minus_measured": {"volume": -0.01, "a": -0.005, "c": 0.007}, "volume_above_measured_percent": -0.1, "vCPU_hours": 0.39, "longest_run": "Our DFT code, r²SCANh relaxation (3 atoms, 800 k-points, 5 steps): 80 s on 16 vCPUs (AMD EPYC)"}]}, "without_a_value": [{"methods": ["HSE06 in VASP"], "why": "Our set-up doesn't run it."}, {"methods": ["r²SCAN in ABINIT"], "why": "Our set-up doesn't run it."}, {"methods": ["r²SCAN-L in VASP"], "why": "Our set-up doesn't run it."}, {"methods": ["OFR2 in VASP"], "why": "Our set-up doesn't run it."}]}